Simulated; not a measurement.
{"formula": "SmRh2", "space_group": "Fd-3m", "property": "formation and cohesive energy", "units": {"formation energy": "eV per atom", "cohesive energy": "eV per atom"}, "notes": ["A measured enthalpy of formation is usually for about 298 K, and from the elements in their standard states. It includes zero-point motion and the heat that the compound and its elements take up from 0 K, which a calculated formation energy leaves out.", "The measured volume is a single paper's, mostly at room temperature, and other papers' can differ from it by 1 or 2%.", "The starting structure is a measured one from the Crystallography Open Database, with 6 atoms in the primitive cell.", "Our PAW files hold the 4f electrons of Sm in the core, as those of a trivalent ion, so its 4f moments and levels are left out unless a method treats that shell by name.", "A method without structure_from relaxed the crystal itself. Its time sums all of its runs on this crystal, with any search of magnetic orders. A method with structure_from starts from that ground state, whose runs its time leaves out, and so does one with relaxed_again_from, which then relaxes the crystal by its own method. Runs on elements and free atoms, which many crystals share, are mostly left out too. Machines differ, so like runs' times can differ severalfold. K-points are counted before symmetry."], "measured": [{"quantity": "enthalpy of formation", "value": -0.679, "conditions": "by direct synthesis calorimetry, taken here to be of the form with space group Fd-3m", "source": "Guo and Kleppa, Metallurgical and Materials Transactions A, 1998"}, {"quantity": "cohesive energy", "value": 5.24, "conditions": "as an enthalpy, which we made from the first enthalpy of formation above and the elements' measured enthalpies of atomisation at 298 K", "source": "for the elements, Li, A Compendium of Geochemistry, 2000, Table I-2, mostly from the NBS tables of 1982", "remark": "Vibrations, and the free atoms' spin–orbit coupling, usually put such a value below the cohesive energy that is calculated without them, most of all with light or with heavy elements."}], "calculated": {"learned potentials": [{"method": "MACE-MPA-0 (a learned potential that was trained on PBE), at its own relaxed structure and not DFT's", "program": "UPET 0.3.1; MACE 0.3.16; ASE 3.30", "values": {"formation energy": -0.702}, "minus_measured": {"formation energy": -0.023}, "vCPU_hours": 0.16, "longest_run": "The learned potentials MACE-MPA-0, PET-MAD, PET-OMat and PET-OMATPES, relaxation in each (1 atom): 22 s on 4 vCPUs (AMD EPYC)", "time_is_shared_with": ["PET-OMat"]}, {"method": "PET-OMat (a learned potential that was trained on PBE), at its own relaxed structure and not DFT's", "program": "UPET 0.3.1; MACE 0.3.16; ASE 3.30", "values": {"formation energy": -0.685}, "minus_measured": {"formation energy": -0.006}, "vCPU_hours": 0.16, "longest_run": "The learned potentials MACE-MPA-0, PET-MAD, PET-OMat and PET-OMATPES, relaxation in each (1 atom): 22 s on 4 vCPUs (AMD EPYC)", "time_is_shared_with": ["MACE-MPA-0"]}], "the local density approximation": [{"method": "LDA", "program": "our DFT code", "notes": ["Its PAW files were made for PBE, and in tests two programs' LDA formation energies typically differed by 0.01 eV per atom, and by 0.02 in oxides."], "values": {"formation energy": -0.692}, "minus_measured": {"formation energy": -0.013}, "volume_above_measured_percent": -4.1, "vCPU_hours": 0.043, "longest_run": "Our DFT code, LDA relaxation (6 atoms, 7×7×7 k-mesh, 5 steps): 8 s on 4 vCPUs (AMD EPYC)"}], "GGAs": [{"method": "AM05", "program": "VASP 6.6.1", "values": {"formation energy": -0.656}, "minus_measured": {"formation energy": 0.023}, "volume_above_measured_percent": -2.0}, {"method": "BLYP", "program": "our DFT code", "values": {"formation energy": -0.746}, "minus_measured": {"formation energy": -0.067}, "volume_above_measured_percent": 8.1, "vCPU_hours": 0.048, "longest_run": "Our DFT code, BLYP relaxation (6 atoms, 7×7×7 k-mesh, 7 steps): 12 s on 4 vCPUs (AMD EPYC)"}, {"method": "PBE", "program": "VASP 6.6.1", "values": {"formation energy": -0.681}, "minus_measured": {"formation energy": -0.002}, "volume_above_measured_percent": 2.8}, {"method": "PBE", "program": "our DFT code", "values": {"formation energy": -0.682}, "minus_measured": {"formation energy": -0.003}, "volume_above_measured_percent": 2.8, "vCPU_hours": 0.044, "longest_run": "Our DFT code, PBE relaxation (6 atoms, 7×7×7 k-mesh, 5 steps): 9 s on 4 vCPUs (AMD EPYC)"}, {"method": "PBEsol", "program": "our DFT code", "values": {"formation energy": -0.677}, "minus_measured": {"formation energy": 0.002}, "volume_above_measured_percent": -1.7, "vCPU_hours": 0.038, "longest_run": "Our DFT code, PBEsol relaxation (6 atoms, 7×7×7 k-mesh, 5 steps): 6 s on 4 vCPUs (AMD EPYC)"}, {"method": "PBEsol", "program": "VASP 6.6.1", "values": {"formation energy": -0.676}, "minus_measured": {"formation energy": 0.003}, "volume_above_measured_percent": -1.7}, {"method": "revPBE", "program": "our DFT code", "values": {"formation energy": -0.677}, "minus_measured": {"formation energy": 0.002}, "volume_above_measured_percent": 4.6, "vCPU_hours": 0.044, "longest_run": "Our DFT code, revPBE relaxation (6 atoms, 7×7×7 k-mesh, 5 steps): 8 s on 4 vCPUs (AMD EPYC)"}, {"method": "RPBE", "program": "our DFT code", "values": {"formation energy": -0.674}, "minus_measured": {"formation energy": 0.005}, "volume_above_measured_percent": 5.3, "vCPU_hours": 0.046, "longest_run": "Our DFT code, RPBE relaxation (6 atoms, 7×7×7 k-mesh, 5 steps): 8 s on 4 vCPUs (AMD EPYC)"}], "GGAs with dispersion forces": [{"method": "BEEF-vdW", "program": "VASP 6.6.1", "values": {"formation energy": -0.706}, "minus_measured": {"formation energy": -0.027}, "volume_above_measured_percent": 4.5}, {"method": "optB86b-vdW", "program": "VASP 6.6.1", "values": {"formation energy": -0.705}, "minus_measured": {"formation energy": -0.026}, "volume_above_measured_percent": 0.3}, {"method": "optB88-vdW", "program": "VASP 6.6.1", "values": {"formation energy": -0.734}, "minus_measured": {"formation energy": -0.055}, "volume_above_measured_percent": 2.2}, {"method": "PBE+D3", "program": "our DFT code", "values": {"formation energy": -0.687}, "minus_measured": {"formation energy": -0.008}, "volume_above_measured_percent": -0.6, "vCPU_hours": 0.044, "longest_run": "Our DFT code, PBE+D3 relaxation (6 atoms, 7×7×7 k-mesh, 5 steps): 9 s on 4 vCPUs (AMD EPYC)"}, {"method": "rev-vdW-DF2", "program": "VASP 6.6.1", "values": {"formation energy": -0.707}, "minus_measured": {"formation energy": -0.028}, "volume_above_measured_percent": 0.6}, {"method": "revPBE+D3", "program": "our DFT code", "values": {"formation energy": -0.665}, "minus_measured": {"formation energy": 0.014}, "volume_above_measured_percent": -1.8, "vCPU_hours": 0.047, "longest_run": "Our DFT code, revPBE+D3 relaxation (6 atoms, 7×7×7 k-mesh, 5 steps): 9 s on 4 vCPUs (AMD EPYC)"}, {"method": "rVV10", "program": "VASP 6.6.1", "values": {"formation energy": -0.684}, "minus_measured": {"formation energy": -0.005}, "volume_above_measured_percent": 5.5}, {"method": "vdW-DF-cx", "program": "VASP 6.6.1", "values": {"formation energy": -0.696}, "minus_measured": {"formation energy": -0.017}, "volume_above_measured_percent": -1.2}, {"method": "vdW-DF2", "program": "VASP 6.6.1", "values": {"formation energy": -0.75}, "minus_measured": {"formation energy": -0.071}, "volume_above_measured_percent": 11.6}, {"method": "vdW-DF3-opt2", "program": "VASP 6.6.1", "values": {"formation energy": -0.709}, "minus_measured": {"formation energy": -0.03}, "volume_above_measured_percent": 0.2}, {"method": "BEEF-vdW, with its ensemble's spread", "program": "VASP 6.6.1", "relaxed_again_from": "r²SCAN", "uncertainty_of_the_calculation": {"formation energy": 0.09}, "values": {"formation energy": -0.706}, "minus_measured": {"formation energy": -0.027}}], "meta-GGAs": [{"method": "LAK", "program": "VASP 6.6.1", "values": {"formation energy": -0.699}, "minus_measured": {"formation energy": -0.02}, "volume_above_measured_percent": 6.3}, {"method": "MS2", "program": "VASP 6.6.1", "values": {"formation energy": -0.66}, "minus_measured": {"formation energy": 0.019}, "volume_above_measured_percent": -1.5}, {"method": "OFR2", "program": "VASP 6.6.1", "notes": ["In our tests this functional took one or more elements, which it isn't run on, to energies that seem too low by over 0.1 eV per atom. A compound could do the same."], "values": {"formation energy": -0.701}, "minus_measured": {"formation energy": -0.022}, "volume_above_measured_percent": -1.0}, {"method": "revTPSS", "program": "VASP 6.6.1", "notes": ["In our tests this functional took one or more elements, which it isn't run on, to energies that seem too low by over 0.1 eV per atom. A compound could do the same."], "values": {"formation energy": -0.648}, "minus_measured": {"formation energy": 0.031}, "volume_above_measured_percent": -1.1}, {"method": "r²SCAN-L", "program": "VASP 6.6.1", "notes": ["In our tests this functional took one or more elements, which it isn't run on, to energies that seem too low by over 0.1 eV per atom. A compound could do the same."], "values": {"formation energy": -0.706}, "minus_measured": {"formation energy": -0.027}, "volume_above_measured_percent": 2.6}, {"method": "SCAN", "program": "VASP 6.6.1", "values": {"formation energy": -0.78}, "minus_measured": {"formation energy": -0.101}, "volume_above_measured_percent": -1.0}], "hybrid functionals": [{"method": "B3LYP", "program": "our DFT code", "values": {"formation energy": -0.902}, "minus_measured": {"formation energy": -0.223}, "volume_above_measured_percent": 4.3, "vCPU_hours": 8.4, "longest_run": "Our DFT code, B3LYP relaxation (6 atoms, 5×5×5 k-mesh, spin-polarised, 5 steps): 6.6 min on 16 vCPUs (AMD EPYC)"}, {"method": "HSE06+D3", "program": "our DFT code", "values": {"formation energy": -0.878}, "minus_measured": {"formation energy": -0.199}, "volume_above_measured_percent": -5.0, "vCPU_hours": 1.2, "longest_run": "Our DFT code, HSE06+D3 relaxation (6 atoms, 5×5×5 k-mesh, 5 steps): 2.0 min on 16 vCPUs (AMD EPYC)"}, {"method": "HSEsol", "program": "our DFT code", "values": {"formation energy": -0.836}, "minus_measured": {"formation energy": -0.157}, "volume_above_measured_percent": -3.2, "vCPU_hours": 1.0, "longest_run": "Our DFT code, HSEsol relaxation (6 atoms, 5×5×5 k-mesh, 5 steps): 1.7 min on 16 vCPUs (AMD EPYC)"}, {"method": "r²SCAN0", "program": "our DFT code", "values": {"formation energy": -0.894}, "minus_measured": {"formation energy": -0.215}, "volume_above_measured_percent": -1.6, "vCPU_hours": 1.4, "longest_run": "Our DFT code, r²SCAN0 relaxation (6 atoms, 5×5×5 k-mesh, 5 steps): 1.9 min on 16 vCPUs (Intel Xeon)"}], "the RPA": [{"method": "RPA", "program": "VASP 6.6.1", "structure_from": "r²SCAN", "uncertainty_of_the_calculation": {"formation energy": 0.14}, "notes": ["The RPA's orbitals, r²SCAN's and not PBEsol's, were chosen here partly because they matched measured energies and volumes slightly better, in tests that may have included this crystal."], "values": {"formation energy": -0.71}, "minus_measured": {"formation energy": -0.03}, "notes_on_the_results": {"notes": ["Pr to Sm are taken as trivalent, with the 4f shell frozen, and the error has a rough allowance for their atomic datasets. In our tests the RPA missed six of their compounds' measured formation enthalpies by 0.04 to 0.22 eV per atom, and r²SCAN by 0.05 to 0.14, and the two bound PrO₂, in which Pr isn't trivalent, 0.7 and 0.5 too weakly."]}}]}, "without_a_value": [{"methods": ["HSE06 in VASP"], "why": "Our set-up doesn't run it."}, {"methods": ["r²SCAN in ABINIT"], "why": "Our set-up doesn't run it."}, {"methods": ["AFQMC on cohesion, on r²SCAN in our DFT code"], "why": "Our set-up doesn't run it: AFQMC isn't set up for Sm, for want of an atomic dataset with which its Hartree–Fock and RPA parts are known to be sound."}, {"methods": ["diffusion Monte Carlo on cohesion, on r²SCAN in our DFT code"], "why": "Our set-up doesn't run it: This tool has no energy for a free atom of Sm."}]}